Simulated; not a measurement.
{"formula": "ZnCr2S4", "space_group": "Fd-3m", "property": "magnetic order and moments", "units": {}, "notes": ["A real order can be non-collinear, or repeat over a longer distance than any of the few arrangements that are calculated.", "A calculated order is given here only by its sort, so an antiferromagnetic one may have another pattern than the measured one.", "The measured volume is a single paper's, mostly at room temperature, and other papers' can differ from it by 1 or 2%.", "The starting structure is a measured one from the Crystallography Open Database, with 14 atoms in the primitive cell.", "The ground states with a U are in PBE+U (U = 2.8 eV on Cr).", "Each ground state has the lowest of a few collinear magnetic orders, which needn't be the real crystal's.", "A method without structure_from relaxed the crystal itself. Its time sums all of its runs on this crystal, with any search of magnetic orders. A method with structure_from starts from that ground state, whose runs its time leaves out, and so does one with relaxed_again_from, which then relaxes the crystal by its own method. Runs on elements and free atoms, which many crystals share, are mostly left out too. Machines differ, so like runs' times can differ severalfold. K-points are counted before symmetry."], "caution": "Some of these results are doubtful; see the notes after them.", "measured": [{"quantity": "magnetic order", "value": "antiferromagnetic", "conditions": "with helical and commensurate orders coexisting, at 2 K, by neutron diffraction, on a powder", "source": "Yokaichiya et al., arXiv:0811.3084, 2008"}], "calculated": {"the local density approximation": [{"method": "LDA, among collinear orders", "program": "our DFT code", "values": {"magnetic order": "antiferromagnetic"}, "volume_above_measured_percent": -7.2, "vCPU_hours": 0.92, "longest_run": "Our DFT code, LDA relaxation (28 atoms, 96 k-points, spin-polarised, 6 steps): 58 s on 16 vCPUs (Intel Xeon)"}], "GGAs": [{"method": "AM05, among collinear orders", "program": "VASP 6.6.1", "values": {"magnetic order": "antiferromagnetic"}, "volume_above_measured_percent": -3.4}, {"method": "BLYP, among collinear orders", "program": "our DFT code", "values": {"magnetic order": "antiferromagnetic"}, "volume_above_measured_percent": 7.1, "vCPU_hours": 0.62, "longest_run": "Our DFT code, BLYP single point with band energies (28 atoms, 108 k-points, bands at 13 k-points, spin-polarised): 46 s on 16 vCPUs (Intel Xeon)"}, {"method": "PBE, among collinear orders", "program": "our DFT code", "values": {"magnetic order": "antiferromagnetic"}, "volume_above_measured_percent": 1.1, "vCPU_hours": 0.81, "longest_run": "Our DFT code, PBE single point with band energies (28 atoms, 108 k-points, bands at 21 k-points, spin-polarised): 50 s on 16 vCPUs (Intel Xeon)"}, {"method": "PBEsol, among collinear orders", "program": "our DFT code", "values": {"magnetic order": "antiferromagnetic"}, "volume_above_measured_percent": -3.7, "vCPU_hours": 0.68, "longest_run": "Our DFT code, PBEsol single point with band energies (28 atoms, 96 k-points, bands at 40 k-points, spin-polarised): 45 s on 16 vCPUs (Intel Xeon)"}, {"method": "revPBE, among collinear orders", "program": "our DFT code", "values": {"magnetic order": "antiferromagnetic"}, "volume_above_measured_percent": 3.8, "vCPU_hours": 0.53, "longest_run": "Our DFT code, revPBE single point with band energies (28 atoms, 108 k-points, bands at 30 k-points, spin-polarised): 35 s on 16 vCPUs (AMD EPYC)"}, {"method": "RPBE, among collinear orders", "program": "our DFT code", "values": {"magnetic order": "antiferromagnetic"}, "volume_above_measured_percent": 4.8, "vCPU_hours": 1.0, "longest_run": "Our DFT code, RPBE single point with band energies (28 atoms, 108 k-points, bands at 30 k-points, spin-polarised): 89 s on 16 vCPUs (Intel Xeon)"}], "GGAs with dispersion forces": [{"method": "BEEF-vdW, among collinear orders", "program": "VASP 6.6.1", "qualified_as": {"magnetic order": "undecided"}, "values": {"magnetic order": "ferromagnetic"}, "volume_above_measured_percent": 3.8}, {"method": "optB86b-vdW, among collinear orders", "program": "VASP 6.6.1", "values": {"magnetic order": "antiferromagnetic"}, "volume_above_measured_percent": -0.8}, {"method": "optB88-vdW, among collinear orders", "program": "VASP 6.6.1", "values": {"magnetic order": "antiferromagnetic"}, "volume_above_measured_percent": 1.0}, {"method": "PBE+D3, among collinear orders", "program": "our DFT code", "caution": "Some of these results are doubtful; see the notes after them.", "values": {"magnetic order": "antiferromagnetic"}, "volume_above_measured_percent": -0.3, "vCPU_hours": 0.56, "longest_run": "Our DFT code, PBE+D3 single point with band energies (28 atoms, 216 k-points, bands at 40 k-points, spin-polarised): 32 s on 16 vCPUs (AMD EPYC)"}, {"method": "rev-vdW-DF2, among collinear orders", "program": "VASP 6.6.1", "values": {"magnetic order": "antiferromagnetic"}, "volume_above_measured_percent": -0.7}, {"method": "rVV10, among collinear orders", "program": "VASP 6.6.1", "values": {"magnetic order": "antiferromagnetic"}, "volume_above_measured_percent": 2.7}, {"method": "vdW-DF-cx, among collinear orders", "program": "VASP 6.6.1", "values": {"magnetic order": "antiferromagnetic"}, "volume_above_measured_percent": -2.2}, {"method": "vdW-DF2, among collinear orders", "program": "VASP 6.6.1", "values": {"magnetic order": "antiferromagnetic"}, "volume_above_measured_percent": 9.3}, {"method": "vdW-DF3-opt2, among collinear orders", "program": "VASP 6.6.1", "values": {"magnetic order": "antiferromagnetic"}, "volume_above_measured_percent": -1.2}], "meta-GGAs": [{"method": "LAK, among collinear orders", "program": "VASP 6.6.1", "values": {"magnetic order": "ferromagnetic"}, "volume_above_measured_percent": 4.9}, {"method": "MS2, among collinear orders", "program": "VASP 6.6.1", "values": {"magnetic order": "antiferromagnetic"}, "volume_above_measured_percent": 0.2}, {"method": "OFR2, among collinear orders", "program": "VASP 6.6.1", "values": {"magnetic order": "antiferromagnetic"}, "volume_above_measured_percent": -1.9}, {"method": "revTPSS, among collinear orders", "program": "VASP 6.6.1", "values": {"magnetic order": "antiferromagnetic"}, "volume_above_measured_percent": -0.1}, {"method": "r²SCAN+D3, among collinear orders", "program": "our DFT code", "qualified_as": {"magnetic order": "undecided"}, "caution": "Some of these results are doubtful; see the notes after them.", "values": {"magnetic order": "ferromagnetic"}, "volume_above_measured_percent": -0.2, "vCPU_hours": 0.35, "longest_run": "Our DFT code, r²SCAN+D3 single point with band energies (14 atoms, 6×6×6 k-mesh, bands at 30 k-points, spin-polarised): 23 s on 16 vCPUs (Intel Xeon)"}, {"method": "r²SCAN+D4, among collinear orders", "program": "our DFT code", "qualified_as": {"magnetic order": "undecided"}, "values": {"magnetic order": "ferromagnetic"}, "volume_above_measured_percent": -0.4, "vCPU_hours": 0.27, "longest_run": "Our DFT code, r²SCAN+D4 single point (28 atoms, 32 k-points, spin-polarised, light settings): 17 s on 4 vCPUs (AMD EPYC)"}, {"method": "r²SCAN+rVV10, among collinear orders", "program": "our DFT code", "qualified_as": {"magnetic order": "undecided"}, "values": {"magnetic order": "ferromagnetic"}, "volume_above_measured_percent": -0.2, "vCPU_hours": 0.43, "longest_run": "Our DFT code, r²SCAN+rVV10 single point (28 atoms, 108 k-points, spin-polarised): 25 s on 16 vCPUs (Intel Xeon)"}, {"method": "r²SCAN, among collinear orders", "program": "our DFT code", "values": {"magnetic order": "ferromagnetic"}, "volume_above_measured_percent": 0.9, "vCPU_hours": 0.92, "longest_run": "Our DFT code, r²SCAN relaxation (28 atoms, 36 k-points, spin-polarised, 5 steps): 91 s on 16 vCPUs (AMD EPYC)"}, {"method": "r²SCAN, among collinear orders", "program": "VASP 6.6.1", "qualified_as": {"magnetic order": "undecided"}, "values": {"magnetic order": "ferromagnetic"}, "volume_above_measured_percent": 1.0}, {"method": "r²SCAN-L, among collinear orders", "program": "VASP 6.6.1", "values": {"magnetic order": "antiferromagnetic"}, "volume_above_measured_percent": 0.7}, {"method": "SCAN, among collinear orders", "program": "VASP 6.6.1", "qualified_as": {"magnetic order": "undecided"}, "values": {"magnetic order": "ferromagnetic"}, "volume_above_measured_percent": 0.2}], "functionals with a Hubbard U": [{"method": "PBE+U, among collinear orders", "program": "our DFT code", "values": {"magnetic order": "ferromagnetic"}, "volume_above_measured_percent": 4.1, "vCPU_hours": 0.24, "longest_run": "Our DFT code, PBE+U single point (28 atoms, 16 k-points, spin-polarised, light settings): 17 s on 4 vCPUs (AMD EPYC)"}], "hybrid functionals": [{"method": "B3LYP, among a few collinear orders from r²SCAN's search", "program": "our DFT code", "values": {"magnetic order": "ferromagnetic"}, "volume_above_measured_percent": 5.6, "vCPU_hours": 6.9, "longest_run": "Our DFT code, B3LYP single point (28 atoms, 32 k-points, spin-polarised): 5.5 min on 32 vCPUs (AMD EPYC)"}, {"method": "HSE06+D3, among a few collinear orders from r²SCAN's search", "program": "our DFT code", "caution": "Some of these results are doubtful; see the notes after them.", "values": {"magnetic order": "ferromagnetic"}, "volume_above_measured_percent": -0.3, "vCPU_hours": 6.0, "longest_run": "Our DFT code, HSE06+D3 single point (28 atoms, 32 k-points, spin-polarised): 5.2 min on 32 vCPUs (Intel Xeon)"}, {"method": "HSE06, among a few collinear orders from r²SCAN's search", "program": "our DFT code", "values": {"magnetic order": "ferromagnetic"}, "volume_above_measured_percent": 1.3, "vCPU_hours": 5.7, "longest_run": "Our DFT code, HSE06 single point (28 atoms, 32 k-points, spin-polarised): 3.9 min on 32 vCPUs (AMD EPYC)"}, {"method": "HSEsol, among a few collinear orders from r²SCAN's search", "program": "our DFT code", "values": {"magnetic order": "ferromagnetic"}, "volume_above_measured_percent": -1.7, "vCPU_hours": 15, "longest_run": "Our DFT code, HSEsol relaxation (28 atoms, 32 k-points, spin-polarised, 4 steps): 13 min on 32 vCPUs (Intel Xeon)"}, {"method": "PBE0, among a few collinear orders from r²SCAN's search", "program": "our DFT code", "values": {"magnetic order": "ferromagnetic"}, "volume_above_measured_percent": 1.1, "vCPU_hours": 7.1, "longest_run": "Our DFT code, PBE0 single point (28 atoms, 32 k-points, spin-polarised): 5.4 min on 32 vCPUs (AMD EPYC)"}, {"method": "r²SCAN0, among a few collinear orders from r²SCAN's search", "program": "our DFT code", "values": {"magnetic order": "ferromagnetic"}, "volume_above_measured_percent": 0.9, "vCPU_hours": 5.2, "longest_run": "Our DFT code, r²SCAN0 single point (28 atoms, 32 k-points, spin-polarised): 3.5 min on 32 vCPUs (AMD EPYC)"}, {"method": "r²SCANh, among a few collinear orders from r²SCAN's search", "program": "our DFT code", "values": {"magnetic order": "ferromagnetic"}, "volume_above_measured_percent": 0.9, "vCPU_hours": 4.6, "longest_run": "Our DFT code, r²SCANh single point (28 atoms, 32 k-points, spin-polarised): 3.1 min on 32 vCPUs (AMD EPYC)"}]}, "notes_on_the_results": {"notes_on_several_methods": [{"methods": ["PBE+D3, among collinear orders", "revPBE+D3, among collinear orders", "r²SCAN+D3, among collinear orders", "HSE06+D3, among a few collinear orders from r²SCAN's search"], "note": "D3's coefficients change steeply with this crystal's size, which may have given it a false cell, energy, modulus or magnetic order."}]}}